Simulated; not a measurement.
{"formula": "FeAl", "space_group": "Pm-3m", "property": "magnetic order and moments", "units": {}, "notes": ["The measured volume is a single paper's, mostly at room temperature, and other papers' can differ from it by 1 or 2%.", "The starting structure is a measured one from the Crystallography Open Database, with 2 atoms in the primitive cell.", "Each ground state has the lowest of a few collinear magnetic orders, which needn't be the real crystal's.", "A method without structure_from relaxed the crystal itself. Its time sums all of its runs on this crystal, with any search of magnetic orders. A method with structure_from starts from that ground state, whose runs its time leaves out, and so does one with relaxed_again_from, which then relaxes the crystal by its own method. Runs on elements and free atoms, which many crystals share, are mostly left out too. Machines differ, so like runs' times can differ severalfold. K-points are counted before symmetry."], "measured": [{"quantity": "magnetic order", "value": "none", "source": "quoted by Sözen et al., arXiv:2101.06050, 2021"}], "calculated": {"the local density approximation": [{"method": "LDA, among collinear orders", "program": "our DFT code", "values": {"magnetic order": "ferromagnetic"}, "volume_above_measured_percent": -9.4, "vCPU_hours": 0.65, "longest_run": "Our DFT code, LDA relaxation (4 atoms, 6,912 k-points, spin-polarised, 4 steps): 82 s on 16 vCPUs (AMD EPYC)"}], "GGAs": [{"method": "AM05, among collinear orders", "program": "VASP 6.6.1", "qualified_as": {"magnetic order": "undecided"}, "values": {"magnetic order": "ferromagnetic"}, "volume_above_measured_percent": -6.5}, {"method": "BLYP, among collinear orders", "program": "our DFT code", "qualified_as": {"magnetic order": "undecided"}, "values": {"magnetic order": "ferromagnetic"}, "volume_above_measured_percent": -1.1, "vCPU_hours": 0.22, "longest_run": "Our DFT code, BLYP relaxation (8 atoms, 392 k-points, spin-polarised, 5 steps): 18 s on 4 vCPUs (AMD EPYC)"}, {"method": "PBE, among collinear orders", "program": "VASP 6.6.1", "qualified_as": {"magnetic order": "undecided"}, "values": {"magnetic order": "ferromagnetic"}, "volume_above_measured_percent": -3.6}, {"method": "PBE, among collinear orders", "program": "our DFT code", "qualified_as": {"magnetic order": "undecided"}, "values": {"magnetic order": "ferromagnetic"}, "volume_above_measured_percent": -3.6, "vCPU_hours": 0.28, "longest_run": "Our DFT code, PBE relaxation (8 atoms, 392 k-points, spin-polarised, 5 steps): 24 s on 4 vCPUs (AMD EPYC)"}, {"method": "PBEsol, among collinear orders", "program": "our DFT code", "values": {"magnetic order": "ferromagnetic"}, "volume_above_measured_percent": -6.5, "vCPU_hours": 0.32, "longest_run": "Our DFT code, PBEsol relaxation (4 atoms, 6,912 k-points, spin-polarised, 6 steps): 28 s on 16 vCPUs (AMD EPYC)"}, {"method": "PBEsol, among collinear orders", "program": "VASP 6.6.1", "values": {"magnetic order": "ferromagnetic"}, "volume_above_measured_percent": -6.4}, {"method": "revPBE, among collinear orders", "program": "our DFT code", "values": {"magnetic order": "antiferromagnetic"}, "volume_above_measured_percent": -0.4, "vCPU_hours": 0.22, "longest_run": "Our DFT code, revPBE relaxation (8 atoms, 392 k-points, spin-polarised, 5 steps): 18 s on 4 vCPUs (AMD EPYC)"}, {"method": "RPBE, among collinear orders", "program": "our DFT code", "values": {"magnetic order": "antiferromagnetic"}, "volume_above_measured_percent": 0.4, "vCPU_hours": 0.2, "longest_run": "Our DFT code, RPBE relaxation (4 atoms, 648 k-points, spin-polarised, 9 steps): 21 s on 4 vCPUs (AMD EPYC)"}], "GGAs with dispersion forces": [{"method": "BEEF-vdW, among collinear orders", "program": "VASP 6.6.1", "values": {"magnetic order": "antiferromagnetic"}, "volume_above_measured_percent": -1.2}, {"method": "optB86b-vdW, among collinear orders", "program": "VASP 6.6.1", "values": {"magnetic order": "ferromagnetic"}, "volume_above_measured_percent": -5.3}, {"method": "optB88-vdW, among collinear orders", "program": "VASP 6.6.1", "values": {"magnetic order": "ferromagnetic"}, "volume_above_measured_percent": -4.5}, {"method": "PBE+D3, among collinear orders", "program": "our DFT code", "values": {"magnetic order": "ferromagnetic"}, "volume_above_measured_percent": -6.6, "vCPU_hours": 0.53, "longest_run": "Our DFT code, PBE+D3 relaxation (8 atoms, 392 k-points, spin-polarised, 5 steps): 32 s on 4 vCPUs (AMD EPYC)"}, {"method": "rev-vdW-DF2, among collinear orders", "program": "VASP 6.6.1", "values": {"magnetic order": "ferromagnetic"}, "volume_above_measured_percent": -5.2}, {"method": "revPBE+D3, among collinear orders", "program": "our DFT code", "values": {"magnetic order": "ferromagnetic"}, "volume_above_measured_percent": -7.8, "vCPU_hours": 0.34, "longest_run": "Our DFT code, revPBE+D3 relaxation (4 atoms, 6,912 k-points, spin-polarised, 4 steps): 18 s on 16 vCPUs (AMD EPYC)"}, {"method": "rVV10, among collinear orders", "program": "VASP 6.6.1", "values": {"magnetic order": "ferromagnetic"}, "volume_above_measured_percent": -3.0}, {"method": "vdW-DF-cx, among collinear orders", "program": "VASP 6.6.1", "values": {"magnetic order": "ferromagnetic"}, "volume_above_measured_percent": -5.9}, {"method": "vdW-DF2, among collinear orders", "program": "VASP 6.6.1", "qualified_as": {"magnetic order": "undecided"}, "values": {"magnetic order": "ferromagnetic"}, "volume_above_measured_percent": 0.2}, {"method": "vdW-DF3-opt2, among collinear orders", "program": "VASP 6.6.1", "values": {"magnetic order": "ferromagnetic"}, "volume_above_measured_percent": -5.5}], "meta-GGAs": [{"method": "LAK, among collinear orders", "program": "VASP 6.6.1", "values": {"magnetic order": "antiferromagnetic"}, "volume_above_measured_percent": 9.3}, {"method": "MS2, among collinear orders", "program": "VASP 6.6.1", "notes": ["In our tests on magnetic metals, MS2's runs in VASP on one structure settled in states up to 0.17 eV per atom apart."], "values": {"magnetic order": "antiferromagnetic"}, "volume_above_measured_percent": -4.7}, {"method": "revTPSS, among collinear orders", "program": "VASP 6.6.1", "values": {"magnetic order": "antiferromagnetic"}, "volume_above_measured_percent": -5.4}, {"method": "r²SCAN+D3, among collinear orders", "program": "our DFT code", "notes": ["In our tests, without D3, r²SCAN made most magnetic metals' net moments too large, a few by over half. A weak moment can be several times too large, and even a large one may not be real."], "values": {"magnetic order": "antiferromagnetic"}, "volume_above_measured_percent": 0.2, "vCPU_hours": 0.26, "longest_run": "Our DFT code, r²SCAN+D3 relaxation (4 atoms, 784 k-points, spin-polarised, 11 steps): 25 s on 4 vCPUs (AMD EPYC)"}, {"method": "r²SCAN+D4, among collinear orders", "program": "our DFT code", "notes": ["In our tests, without D4, r²SCAN made most magnetic metals' net moments too large, a few by over half. A weak moment can be several times too large, and even a large one may not be real."], "values": {"magnetic order": "antiferromagnetic"}, "volume_above_measured_percent": 1.0, "vCPU_hours": 0.35, "longest_run": "Our DFT code, r²SCAN+D4 relaxation (4 atoms, 784 k-points, spin-polarised, 12 steps): 36 s on 4 vCPUs (AMD EPYC)"}, {"method": "r²SCAN+rVV10, among collinear orders", "program": "our DFT code", "notes": ["In our tests, without rVV10, r²SCAN made most magnetic metals' net moments too large, a few by over half. A weak moment can be several times too large, and even a large one may not be real."], "values": {"magnetic order": "antiferromagnetic"}, "volume_above_measured_percent": 1.4, "vCPU_hours": 0.35, "longest_run": "Our DFT code, r²SCAN+rVV10 relaxation (4 atoms, 784 k-points, spin-polarised, 12 steps): 39 s on 4 vCPUs (AMD EPYC)"}, {"method": "r²SCAN, among collinear orders", "program": "our DFT code", "notes": ["In our tests r²SCAN made most magnetic metals' net moments too large, a few by over half. A weak moment can be several times too large, and even a large one may not be real."], "values": {"magnetic order": "antiferromagnetic"}, "volume_above_measured_percent": 2.5, "vCPU_hours": 0.58, "longest_run": "Our DFT code, r²SCAN single point (8 atoms, 864 k-points, spin-polarised, light settings): 49 s on 4 vCPUs (AMD EPYC)"}, {"method": "r²SCAN, among collinear orders", "program": "VASP 6.6.1", "notes": ["In our tests r²SCAN made most magnetic metals' net moments too large, a few by over half. A weak moment can be several times too large, and even a large one may not be real."], "values": {"magnetic order": "antiferromagnetic"}, "volume_above_measured_percent": 2.2}, {"method": "r²SCAN, among collinear orders", "program": "ABINIT 10.8.3", "notes": ["In our tests r²SCAN made most magnetic metals' net moments too large, a few by over half. A weak moment can be several times too large, and even a large one may not be real."], "values": {"magnetic order": "antiferromagnetic"}, "volume_above_measured_percent": 2.7}, {"method": "r²SCAN-L, among collinear orders", "program": "VASP 6.6.1", "caution": "Some of these results are doubtful; see the notes after them.", "values": {"magnetic order": "antiferromagnetic"}, "volume_above_measured_percent": -2.0, "notes_on_the_results": {"notes": ["The order that is lowest in the list has no final run to set against this one, so the pattern of the opposed spins is in doubt."]}}], "hybrid functionals": [{"method": "B3LYP, among a few collinear orders from r²SCAN's search", "program": "our DFT code", "qualified_as": {"magnetic order": "its energy against the other sort of order wasn't established"}, "values": {"magnetic order": "antiferromagnetic"}, "volume_above_measured_percent": 10.2, "vCPU_hours": 7.5, "longest_run": "Our DFT code, B3LYP relaxation (4 atoms, 1,024 k-points, spin-polarised, 6 steps): 17 min on 16 vCPUs (AMD EPYC)"}, {"method": "HSE06+D3, among a few collinear orders from r²SCAN's search", "program": "our DFT code", "qualified_as": {"magnetic order": "its energy against the other sort of order wasn't established"}, "values": {"magnetic order": "antiferromagnetic"}, "volume_above_measured_percent": 4.3, "vCPU_hours": 5.8, "longest_run": "Our DFT code, HSE06+D3 relaxation (4 atoms, 1,024 k-points, spin-polarised, 5 steps): 9.9 min on 16 vCPUs (Intel Xeon)"}, {"method": "HSE06, among a few collinear orders from r²SCAN's search", "program": "our DFT code", "qualified_as": {"magnetic order": "its energy against the other sort of order wasn't established"}, "values": {"magnetic order": "antiferromagnetic"}, "volume_above_measured_percent": 9.4, "vCPU_hours": 4.5, "longest_run": "Our DFT code, HSE06 relaxation (4 atoms, 1,024 k-points, spin-polarised, 5 steps): 5.1 min on 16 vCPUs (AMD EPYC)"}, {"method": "HSEsol, among a few collinear orders from r²SCAN's search", "program": "our DFT code", "qualified_as": {"magnetic order": "its energy against the other sort of order wasn't established"}, "values": {"magnetic order": "antiferromagnetic"}, "volume_above_measured_percent": 6.0, "vCPU_hours": 4.2, "longest_run": "Our DFT code, HSEsol relaxation (4 atoms, 1,024 k-points, spin-polarised, 5 steps): 5.3 min on 16 vCPUs (AMD EPYC)"}, {"method": "PBE0, among a few collinear orders from r²SCAN's search", "program": "our DFT code", "qualified_as": {"magnetic order": "its energy against the other sort of order wasn't established"}, "values": {"magnetic order": "antiferromagnetic"}, "volume_above_measured_percent": 9.2, "vCPU_hours": 6.4, "longest_run": "Our DFT code, PBE0 relaxation (4 atoms, 1,024 k-points, spin-polarised, 5 steps): 7.4 min on 16 vCPUs (AMD EPYC)"}, {"method": "r²SCAN0, among a few collinear orders from r²SCAN's search", "program": "our DFT code", "qualified_as": {"magnetic order": "its energy against the other sort of order wasn't established"}, "values": {"magnetic order": "antiferromagnetic"}, "volume_above_measured_percent": 9.7, "vCPU_hours": 7.4, "longest_run": "Our DFT code, r²SCAN0 relaxation (4 atoms, 1,024 k-points, spin-polarised, 5 steps): 12 min on 16 vCPUs (Intel Xeon)"}, {"method": "r²SCANh, among a few collinear orders from r²SCAN's search", "program": "our DFT code", "qualified_as": {"magnetic order": "its energy against the other sort of order wasn't established"}, "values": {"magnetic order": "antiferromagnetic"}, "volume_above_measured_percent": 6.7, "vCPU_hours": 3.9, "longest_run": "Our DFT code, r²SCANh relaxation (4 atoms, 1,024 k-points, spin-polarised, 5 steps): 5.3 min on 16 vCPUs (AMD EPYC)"}]}, "without_a_value": [{"methods": ["PBE+U in our DFT code"], "why": "Our set-up doesn't run it: PBE+U's Hubbard U and elements' energies were fitted to oxides, and don't hold in an alloy."}, {"methods": ["SCAN in VASP"], "why": "Our set-up doesn't run it."}, {"methods": ["OFR2 in VASP"], "why": "It gave no result. The electrons did not reach self-consistency."}], "notes_on_the_results": {"notes_on_several_methods": [{"methods": ["revPBE, among collinear orders", "RPBE, among collinear orders", "BEEF-vdW, among collinear orders", "LAK, among collinear orders", "MS2, among collinear orders", "revTPSS, among collinear orders", "r²SCAN+D3, among collinear orders", "r²SCAN+D4, among collinear orders", "r²SCAN+rVV10, among collinear orders", "r²SCAN, among collinear orders", "r²SCAN-L, among collinear orders", "B3LYP, among a few collinear orders from r²SCAN's search", "HSE06+D3, among a few collinear orders from r²SCAN's search", "HSE06, among a few collinear orders from r²SCAN's search", "HSEsol, among a few collinear orders from r²SCAN's search", "PBE0, among a few collinear orders from r²SCAN's search", "r²SCAN0, among a few collinear orders from r²SCAN's search", "r²SCANh, among a few collinear orders from r²SCAN's search"], "note": "Its relaxed structure has space group P4/mmm."}]}}